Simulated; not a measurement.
{"formula": "Sc", "space_group": "P6_3/mmc", "property": "Sommerfeld coefficient", "units": {"Sommerfeld coefficient": "mJ/(mol K²)"}, "notes": ["A measured coefficient includes the enhancement of the electrons' mass by phonons and by spin fluctuations.", "The measured volume is a single paper's, mostly at room temperature, and other papers' can differ from it by 1 or 2%.", "A value from a ground state's bands leaves out spin–orbit coupling.", "The starting structure is a measured one from the Crystallography Open Database, with 2 atoms in the primitive cell.", "Each ground state has the lowest of a few collinear magnetic orders, which needn't be the real crystal's.", "A method without structure_from relaxed the crystal itself. Its time sums all of its runs on this crystal, with any search of magnetic orders. A method with structure_from starts from that ground state, whose runs its time leaves out, and so does one with relaxed_again_from, which then relaxes the crystal by its own method. Runs on elements and free atoms, which many crystals share, are mostly left out too. Machines differ, so like runs' times can differ severalfold. K-points are counted before symmetry."], "measured": [{"quantity": "Sommerfeld coefficient", "value": 10.34, "source": "quoted by Krnel et al., Materials, 2022"}], "calculated": {"the local density approximation": [{"method": "LDA's bands alone, averaged over about 0.1 eV", "program": "our DFT code", "values": {"Sommerfeld coefficient": 4.3}, "minus_measured": {"Sommerfeld coefficient": -6.04}, "volume_above_measured_percent": -9.8, "magnetic_order": "none", "vCPU_hours": 0.057, "longest_run": "Our DFT code, LDA relaxation (2 atoms, 5,733 k-points, 4 steps): 16 s on 4 vCPUs (Intel Xeon)"}], "GGAs": [{"method": "AM05's bands alone, averaged over about 0.1 eV", "program": "VASP 6.6.1", "values": {"Sommerfeld coefficient": 4.7}, "minus_measured": {"Sommerfeld coefficient": -5.64}, "volume_above_measured_percent": -4.6, "magnetic_order": "none"}, {"method": "BLYP's bands alone, averaged over about 0.1 eV", "program": "our DFT code", "values": {"Sommerfeld coefficient": 4.99}, "minus_measured": {"Sommerfeld coefficient": -5.35}, "volume_above_measured_percent": 0.0, "magnetic_order": "none", "vCPU_hours": 0.12, "longest_run": "Our DFT code, BLYP relaxation (2 atoms, 5,200 k-points, 4 steps): 27 s on 4 vCPUs (Intel Xeon)"}, {"method": "PBE's bands alone, averaged over about 0.1 eV", "program": "our DFT code", "values": {"Sommerfeld coefficient": 4.92}, "minus_measured": {"Sommerfeld coefficient": -5.42}, "volume_above_measured_percent": -1.4, "magnetic_order": "none", "vCPU_hours": 0.12, "longest_run": "Our DFT code, PBE relaxation (2 atoms, 2,250 k-points, spin-polarised, 6 steps): 44 s on 4 vCPUs (Intel Xeon)"}, {"method": "PBEsol's bands alone, averaged over about 0.1 eV", "program": "our DFT code", "values": {"Sommerfeld coefficient": 4.61}, "minus_measured": {"Sommerfeld coefficient": -5.73}, "volume_above_measured_percent": -5.4, "magnetic_order": "none", "vCPU_hours": 0.13, "longest_run": "Our DFT code, PBEsol relaxation (2 atoms, 2,250 k-points, spin-polarised, 5 steps): 45 s on 4 vCPUs (Intel Xeon)"}, {"method": "revPBE's bands alone, averaged over about 0.1 eV", "program": "our DFT code", "qualified_as": {"Sommerfeld coefficient": "in its own ferromagnetic order"}, "values": {"Sommerfeld coefficient": 4.05}, "minus_measured": {"Sommerfeld coefficient": -6.29}, "volume_above_measured_percent": 1.8, "magnetic_order": "ferromagnetic, undecided", "vCPU_hours": 0.14, "longest_run": "Our DFT code, revPBE relaxation (2 atoms, 5,200 k-points, spin-polarised, 4 steps): 23 s on 4 vCPUs (AMD EPYC)"}, {"method": "RPBE's bands alone, averaged over about 0.1 eV", "program": "our DFT code", "qualified_as": {"Sommerfeld coefficient": "in its own ferromagnetic order"}, "values": {"Sommerfeld coefficient": 3.86}, "minus_measured": {"Sommerfeld coefficient": -6.48}, "volume_above_measured_percent": 2.9, "magnetic_order": "ferromagnetic, undecided", "vCPU_hours": 0.24, "longest_run": "Our DFT code, RPBE relaxation (2 atoms, 5,200 k-points, spin-polarised, 4 steps): 51 s on 4 vCPUs (Intel Xeon)"}], "GGAs with dispersion forces": [{"method": "BEEF-vdW's bands alone, averaged over about 0.1 eV", "program": "VASP 6.6.1", "qualified_as": {"Sommerfeld coefficient": "in its own ferromagnetic order"}, "values": {"Sommerfeld coefficient": 3.75}, "minus_measured": {"Sommerfeld coefficient": -6.59}, "volume_above_measured_percent": -1.4, "magnetic_order": "ferromagnetic, undecided"}, {"method": "optB86b-vdW's bands alone, averaged over about 0.1 eV", "program": "VASP 6.6.1", "values": {"Sommerfeld coefficient": 4.7}, "minus_measured": {"Sommerfeld coefficient": -5.64}, "volume_above_measured_percent": -4.5, "magnetic_order": "none"}, {"method": "optB88-vdW's bands alone, averaged over about 0.1 eV", "program": "VASP 6.6.1", "values": {"Sommerfeld coefficient": 4.72}, "minus_measured": {"Sommerfeld coefficient": -5.62}, "volume_above_measured_percent": -4.2, "magnetic_order": "none"}, {"method": "PBE+D3's bands alone, averaged over about 0.1 eV", "program": "our DFT code", "values": {"Sommerfeld coefficient": 4.58}, "minus_measured": {"Sommerfeld coefficient": -5.76}, "volume_above_measured_percent": -6.1, "magnetic_order": "none", "vCPU_hours": 0.098, "longest_run": "Our DFT code, PBE+D3 relaxation (2 atoms, 2,250 k-points, spin-polarised, 5 steps): 33 s on 4 vCPUs (Intel Xeon)"}, {"method": "rev-vdW-DF2's bands alone, averaged over about 0.1 eV", "program": "VASP 6.6.1", "values": {"Sommerfeld coefficient": 4.71}, "minus_measured": {"Sommerfeld coefficient": -5.63}, "volume_above_measured_percent": -4.3, "magnetic_order": "none"}, {"method": "revPBE+D3's bands alone, averaged over about 0.1 eV", "program": "our DFT code", "values": {"Sommerfeld coefficient": 4.49}, "minus_measured": {"Sommerfeld coefficient": -5.85}, "volume_above_measured_percent": -7.4, "magnetic_order": "none", "vCPU_hours": 0.13, "longest_run": "Our DFT code, revPBE+D3 relaxation (2 atoms, 2,250 k-points, spin-polarised, 8 steps): 60 s on 4 vCPUs (Intel Xeon)"}, {"method": "rVV10's bands alone, averaged over about 0.1 eV", "program": "VASP 6.6.1", "values": {"Sommerfeld coefficient": 4.8}, "minus_measured": {"Sommerfeld coefficient": -5.54}, "volume_above_measured_percent": -2.6, "magnetic_order": "none"}, {"method": "vdW-DF-cx's bands alone, averaged over about 0.1 eV", "program": "VASP 6.6.1", "values": {"Sommerfeld coefficient": 4.66}, "minus_measured": {"Sommerfeld coefficient": -5.68}, "volume_above_measured_percent": -5.1, "magnetic_order": "none"}, {"method": "vdW-DF2's bands alone, averaged over about 0.1 eV", "program": "VASP 6.6.1", "values": {"Sommerfeld coefficient": 4.97}, "minus_measured": {"Sommerfeld coefficient": -5.37}, "volume_above_measured_percent": 0.0, "magnetic_order": "none"}, {"method": "vdW-DF3-opt2's bands alone, averaged over about 0.1 eV", "program": "VASP 6.6.1", "values": {"Sommerfeld coefficient": 4.67}, "minus_measured": {"Sommerfeld coefficient": -5.67}, "volume_above_measured_percent": -4.9, "magnetic_order": "none"}], "meta-GGAs": [{"method": "LAK's bands alone, averaged over about 0.1 eV", "program": "VASP 6.6.1", "qualified_as": {"Sommerfeld coefficient": "in its own ferromagnetic order"}, "values": {"Sommerfeld coefficient": 1.93}, "minus_measured": {"Sommerfeld coefficient": -8.41}, "volume_above_measured_percent": 2.9, "magnetic_order": "ferromagnetic"}, {"method": "MS2's bands alone, averaged over about 0.1 eV", "program": "VASP 6.6.1", "qualified_as": {"Sommerfeld coefficient": "in its own ferromagnetic order"}, "values": {"Sommerfeld coefficient": 2.53}, "minus_measured": {"Sommerfeld coefficient": -7.81}, "volume_above_measured_percent": -0.7, "magnetic_order": "ferromagnetic"}, {"method": "revTPSS's bands alone, averaged over about 0.1 eV", "program": "VASP 6.6.1", "values": {"Sommerfeld coefficient": 4.78}, "minus_measured": {"Sommerfeld coefficient": -5.56}, "volume_above_measured_percent": -3.2, "magnetic_order": "none"}, {"method": "r²SCAN's bands alone, averaged over about 0.1 eV", "program": "our DFT code", "qualified_as": {"Sommerfeld coefficient": "in its own ferromagnetic order"}, "values": {"Sommerfeld coefficient": 1.98}, "minus_measured": {"Sommerfeld coefficient": -8.36}, "volume_above_measured_percent": -0.1, "magnetic_order": "ferromagnetic", "vCPU_hours": 0.67, "longest_run": "Our DFT code, r²SCAN single point with band energies (2 atoms, 5,600 k-points, bands at 326 k-points, spin-polarised): 42 s on 4 vCPUs (Intel Xeon)"}, {"method": "r²SCAN's bands alone, averaged over about 0.1 eV", "program": "VASP 6.6.1", "qualified_as": {"Sommerfeld coefficient": "in its own ferromagnetic order"}, "values": {"Sommerfeld coefficient": 1.98}, "minus_measured": {"Sommerfeld coefficient": -8.36}, "volume_above_measured_percent": 0.0, "magnetic_order": "ferromagnetic"}, {"method": "r²SCAN+D3's bands alone, averaged over about 0.1 eV", "program": "our DFT code", "qualified_as": {"Sommerfeld coefficient": "in its own ferromagnetic order"}, "values": {"Sommerfeld coefficient": 1.94}, "minus_measured": {"Sommerfeld coefficient": -8.4}, "volume_above_measured_percent": -2.2, "magnetic_order": "ferromagnetic", "vCPU_hours": 0.69, "longest_run": "Our DFT code, r²SCAN+D3 single point (8 atoms, 384 k-points, spin-polarised, light settings): 34 s on 16 vCPUs (AMD EPYC)"}, {"method": "r²SCAN+D4's bands alone, averaged over about 0.1 eV", "program": "our DFT code", "qualified_as": {"Sommerfeld coefficient": "in its own ferromagnetic order"}, "values": {"Sommerfeld coefficient": 1.96}, "minus_measured": {"Sommerfeld coefficient": -8.38}, "volume_above_measured_percent": -1.0, "magnetic_order": "ferromagnetic", "vCPU_hours": 0.86, "longest_run": "Our DFT code, r²SCAN+D4 single point (8 atoms, 384 k-points, spin-polarised, light settings): 63 s on 16 vCPUs (Intel Xeon)"}, {"method": "r²SCAN+rVV10's bands alone, averaged over about 0.1 eV", "program": "our DFT code", "qualified_as": {"Sommerfeld coefficient": "in its own ferromagnetic order"}, "values": {"Sommerfeld coefficient": 1.96}, "minus_measured": {"Sommerfeld coefficient": -8.38}, "volume_above_measured_percent": -1.0, "magnetic_order": "ferromagnetic", "vCPU_hours": 0.75, "longest_run": "Our DFT code, r²SCAN+rVV10 single point (4 atoms, 784 k-points, spin-polarised, light settings): 72 s on 4 vCPUs (Intel Xeon)"}, {"method": "SCAN's bands alone, averaged over about 0.1 eV", "program": "VASP 6.6.1", "qualified_as": {"Sommerfeld coefficient": "in its own ferromagnetic order"}, "values": {"Sommerfeld coefficient": 2.11}, "minus_measured": {"Sommerfeld coefficient": -8.23}, "volume_above_measured_percent": -0.3, "magnetic_order": "ferromagnetic"}]}, "without_a_value": [{"methods": ["HSEsol in our DFT code"], "why": "It gave no result. The electrons did not reach self-consistency."}, {"methods": ["OFR2 in VASP"], "why": "Our set-up doesn't run it."}]}